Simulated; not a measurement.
{"formula": "AgInO2", "space_group": "R-3m", "property": "cell", "units": {"volume": "Å³ per atom", "a": "Å", "c": "Å"}, "notes": ["The measured volume is a single paper's, mostly at room temperature, and other papers' can differ from it by 1 or 2%.", "A calculated cell leaves out zero-point and thermal expansion, unless its method names them.", "The starting structure is a measured one from the Crystallography Open Database, with 4 atoms in the primitive cell.", "A method without structure_from relaxed the crystal itself. Its time sums all of its runs on this crystal, with any search of magnetic orders. A method with structure_from starts from that ground state, whose runs its time leaves out, and so does one with relaxed_again_from, which then relaxes the crystal by its own method. Runs on elements and free atoms, which many crystals share, are mostly left out too. Machines differ, so like runs' times can differ severalfold. K-points are counted before symmetry."], "measured": [{"quantity": "volume", "value": 14.63, "conditions": "at an unlisted temperature", "source": "Köhler and Jansen, Journal of Solid State Chemistry, 1987; COD 1509397"}, {"quantity": "a", "value": 3.277, "conditions": "at an unlisted temperature", "source": "Köhler and Jansen, Journal of Solid State Chemistry, 1987; COD 1509397"}, {"quantity": "c", "value": 18.878, "conditions": "at an unlisted temperature", "source": "Köhler and Jansen, Journal of Solid State Chemistry, 1987; COD 1509397"}], "calculated": {"the local density approximation": [{"method": "LDA", "program": "our DFT code", "values": {"volume": 14.13, "a": 3.243, "c": 18.607}, "minus_measured": {"volume": -0.5, "a": -0.034, "c": -0.271}, "volume_above_measured_percent": -3.4, "vCPU_hours": 0.037, "longest_run": "Our DFT code, LDA relaxation (4 atoms, 432 k-points, 6 steps): 5 s on 4 vCPUs (AMD EPYC)"}], "GGAs": [{"method": "AM05", "program": "VASP 6.6.1", "values": {"volume": 14.7, "a": 3.29, "c": 18.818}, "minus_measured": {"volume": 0.07, "a": 0.013, "c": -0.06}, "volume_above_measured_percent": 0.5}, {"method": "BLYP", "program": "our DFT code", "values": {"volume": 15.97, "a": 3.388, "c": 19.278}, "minus_measured": {"volume": 1.34, "a": 0.111, "c": 0.4}, "volume_above_measured_percent": 9.2, "vCPU_hours": 0.037, "longest_run": "Our DFT code, BLYP relaxation (4 atoms, 432 k-points, 6 steps): 5 s on 4 vCPUs (AMD EPYC)"}, {"method": "PBE", "program": "VASP 6.6.1", "values": {"volume": 15.33, "a": 3.336, "c": 19.087}, "minus_measured": {"volume": 0.7, "a": 0.059, "c": 0.209}, "volume_above_measured_percent": 4.8}, {"method": "PBE", "program": "our DFT code", "values": {"volume": 15.34, "a": 3.337, "c": 19.084}, "minus_measured": {"volume": 0.71, "a": 0.06, "c": 0.206}, "volume_above_measured_percent": 4.8, "vCPU_hours": 0.034, "longest_run": "Our DFT code, PBE relaxation (4 atoms, 432 k-points, 5 steps): 4 s on 4 vCPUs (AMD EPYC)"}, {"method": "PBEsol", "program": "our DFT code", "values": {"volume": 14.63, "a": 3.283, "c": 18.815}, "minus_measured": {"volume": 0.0, "a": 0.006, "c": -0.063}, "volume_above_measured_percent": 0.0, "vCPU_hours": 0.032, "longest_run": "Our DFT code, PBEsol relaxation (4 atoms, 432 k-points, 6 steps): 4 s on 4 vCPUs (AMD EPYC)"}, {"method": "PBEsol", "program": "VASP 6.6.1", "values": {"volume": 14.62, "a": 3.282, "c": 18.81}, "minus_measured": {"volume": -0.01, "a": 0.005, "c": -0.068}, "volume_above_measured_percent": -0.1}, {"method": "revPBE", "program": "our DFT code", "values": {"volume": 15.73, "a": 3.367, "c": 19.23}, "minus_measured": {"volume": 1.1, "a": 0.09, "c": 0.352}, "volume_above_measured_percent": 7.5, "vCPU_hours": 0.037, "longest_run": "Our DFT code, revPBE relaxation (4 atoms, 432 k-points, 6 steps): 5 s on 4 vCPUs (AMD EPYC)"}, {"method": "RPBE", "program": "our DFT code", "values": {"volume": 15.88, "a": 3.378, "c": 19.288}, "minus_measured": {"volume": 1.25, "a": 0.101, "c": 0.41}, "volume_above_measured_percent": 8.6, "vCPU_hours": 0.038, "longest_run": "Our DFT code, RPBE relaxation (4 atoms, 432 k-points, 6 steps): 5 s on 4 vCPUs (AMD EPYC)"}], "GGAs with dispersion forces": [{"method": "BEEF-vdW", "program": "VASP 6.6.1", "values": {"volume": 15.62, "a": 3.352, "c": 19.266}, "minus_measured": {"volume": 0.99, "a": 0.075, "c": 0.388}, "volume_above_measured_percent": 6.8}, {"method": "optB86b-vdW", "program": "VASP 6.6.1", "values": {"volume": 14.91, "a": 3.298, "c": 18.99}, "minus_measured": {"volume": 0.28, "a": 0.021, "c": 0.112}, "volume_above_measured_percent": 1.9}, {"method": "optB88-vdW", "program": "VASP 6.6.1", "values": {"volume": 15.11, "a": 3.314, "c": 19.068}, "minus_measured": {"volume": 0.48, "a": 0.037, "c": 0.19}, "volume_above_measured_percent": 3.3}, {"method": "PBE+D3", "program": "our DFT code", "values": {"volume": 14.95, "a": 3.3, "c": 19.021}, "minus_measured": {"volume": 0.32, "a": 0.023, "c": 0.143}, "volume_above_measured_percent": 2.2, "vCPU_hours": 0.034, "longest_run": "Our DFT code, PBE+D3 relaxation (4 atoms, 432 k-points, 6 steps): 5 s on 4 vCPUs (AMD EPYC)"}, {"method": "rev-vdW-DF2", "program": "VASP 6.6.1", "values": {"volume": 14.97, "a": 3.305, "c": 18.993}, "minus_measured": {"volume": 0.34, "a": 0.028, "c": 0.115}, "volume_above_measured_percent": 2.3}, {"method": "revPBE+D3", "program": "our DFT code", "values": {"volume": 14.95, "a": 3.293, "c": 19.106}, "minus_measured": {"volume": 0.32, "a": 0.016, "c": 0.228}, "volume_above_measured_percent": 2.2, "vCPU_hours": 0.034, "longest_run": "Our DFT code, revPBE+D3 relaxation (4 atoms, 432 k-points, 5 steps): 5 s on 4 vCPUs (AMD EPYC)"}, {"method": "rVV10", "program": "VASP 6.6.1", "values": {"volume": 15.44, "a": 3.338, "c": 19.199}, "minus_measured": {"volume": 0.81, "a": 0.061, "c": 0.321}, "volume_above_measured_percent": 5.5}, {"method": "vdW-DF-cx", "program": "VASP 6.6.1", "values": {"volume": 14.72, "a": 3.283, "c": 18.922}, "minus_measured": {"volume": 0.09, "a": 0.006, "c": 0.044}, "volume_above_measured_percent": 0.6}, {"method": "vdW-DF2", "program": "VASP 6.6.1", "values": {"volume": 16.28, "a": 3.403, "c": 19.488}, "minus_measured": {"volume": 1.65, "a": 0.126, "c": 0.61}, "volume_above_measured_percent": 11.3}, {"method": "vdW-DF3-opt2", "program": "VASP 6.6.1", "values": {"volume": 14.89, "a": 3.299, "c": 18.96}, "minus_measured": {"volume": 0.26, "a": 0.022, "c": 0.082}, "volume_above_measured_percent": 1.8}], "meta-GGAs": [{"method": "LAK", "program": "VASP 6.6.1", "values": {"volume": 15.37, "a": 3.332, "c": 19.183}, "minus_measured": {"volume": 0.74, "a": 0.055, "c": 0.305}, "volume_above_measured_percent": 5.1}, {"method": "MS2", "program": "VASP 6.6.1", "values": {"volume": 14.69, "a": 3.279, "c": 18.93}, "minus_measured": {"volume": 0.06, "a": 0.002, "c": 0.052}, "volume_above_measured_percent": 0.4}, {"method": "revTPSS", "program": "VASP 6.6.1", "values": {"volume": 14.83, "a": 3.288, "c": 19.009}, "minus_measured": {"volume": 0.2, "a": 0.011, "c": 0.131}, "volume_above_measured_percent": 1.4}, {"method": "r²SCAN", "program": "our DFT code", "values": {"volume": 14.75, "a": 3.284, "c": 18.951}, "minus_measured": {"volume": 0.12, "a": 0.007, "c": 0.073}, "volume_above_measured_percent": 0.8, "vCPU_hours": 0.05, "longest_run": "Our DFT code, r²SCAN single point (8 atoms, 128 k-points, spin-polarised, light settings): 10 s on 4 vCPUs (AMD EPYC)"}, {"method": "r²SCAN", "program": "VASP 6.6.1", "values": {"volume": 14.75, "a": 3.285, "c": 18.943}, "minus_measured": {"volume": 0.12, "a": 0.008, "c": 0.065}, "volume_above_measured_percent": 0.8}, {"method": "r²SCAN", "program": "ABINIT 10.8.3", "values": {"volume": 14.75, "a": 3.285, "c": 18.94}, "minus_measured": {"volume": 0.12, "a": 0.008, "c": 0.062}, "volume_above_measured_percent": 0.8}, {"method": "r²SCAN+D3", "program": "our DFT code", "values": {"volume": 14.59, "a": 3.269, "c": 18.922}, "minus_measured": {"volume": -0.04, "a": -0.008, "c": 0.044}, "volume_above_measured_percent": -0.3, "vCPU_hours": 0.038, "longest_run": "Our DFT code, r²SCAN+D3 relaxation (4 atoms, 432 k-points, 5 steps): 5 s on 4 vCPUs (AMD EPYC)"}, {"method": "r²SCAN+D4", "program": "our DFT code", "values": {"volume": 14.62, "a": 3.271, "c": 18.923}, "minus_measured": {"volume": -0.01, "a": -0.006, "c": 0.045}, "volume_above_measured_percent": -0.1, "vCPU_hours": 0.034, "longest_run": "Our DFT code, r²SCAN+D4 relaxation (4 atoms, 432 k-points, 5 steps): 5 s on 4 vCPUs (AMD EPYC)"}, {"method": "r²SCAN+rVV10", "program": "our DFT code", "values": {"volume": 14.57, "a": 3.267, "c": 18.92}, "minus_measured": {"volume": -0.06, "a": -0.01, "c": 0.042}, "volume_above_measured_percent": -0.4, "vCPU_hours": 0.039, "longest_run": "Our DFT code, r²SCAN+rVV10 relaxation (4 atoms, 432 k-points, 6 steps): 6 s on 4 vCPUs (AMD EPYC)"}, {"method": "SCAN", "program": "VASP 6.6.1", "values": {"volume": 14.65, "a": 3.279, "c": 18.879}, "minus_measured": {"volume": 0.02, "a": 0.002, "c": 0.001}, "volume_above_measured_percent": 0.1}], "hybrid functionals": [{"method": "B3LYP", "program": "our DFT code", "values": {"volume": 15.33, "a": 3.338, "c": 19.066}, "minus_measured": {"volume": 0.7, "a": 0.061, "c": 0.188}, "volume_above_measured_percent": 4.8, "vCPU_hours": 0.48, "longest_run": "Our DFT code, B3LYP single point (4 atoms, 196 k-points, spin-polarised): 24 s on 16 vCPUs (AMD EPYC)"}, {"method": "HSE06", "program": "our DFT code", "values": {"volume": 14.81, "a": 3.295, "c": 18.89}, "minus_measured": {"volume": 0.18, "a": 0.018, "c": 0.012}, "volume_above_measured_percent": 1.2, "vCPU_hours": 0.56, "longest_run": "Our DFT code, HSE06 single point (4 atoms, 196 k-points, spin-polarised): 28 s on 16 vCPUs (Intel Xeon)"}, {"method": "HSE06", "program": "VASP 6.6.1", "values": {"volume": 14.81, "a": 3.296, "c": 18.886}, "minus_measured": {"volume": 0.18, "a": 0.019, "c": 0.008}, "volume_above_measured_percent": 1.2}, {"method": "HSE06+D3", "program": "our DFT code", "values": {"volume": 14.38, "a": 3.255, "c": 18.81}, "minus_measured": {"volume": -0.25, "a": -0.022, "c": -0.068}, "volume_above_measured_percent": -1.7, "vCPU_hours": 0.58, "longest_run": "Our DFT code, HSE06+D3 single point (4 atoms, 196 k-points, spin-polarised): 54 s on 16 vCPUs (AMD EPYC)"}, {"method": "HSEsol", "program": "our DFT code", "values": {"volume": 14.34, "a": 3.26, "c": 18.703}, "minus_measured": {"volume": -0.29, "a": -0.017, "c": -0.175}, "volume_above_measured_percent": -2.0, "vCPU_hours": 0.8, "longest_run": "Our DFT code, HSEsol relaxation (4 atoms, 196 k-points, 4 steps): 65 s on 16 vCPUs (AMD EPYC)"}, {"method": "PBE0", "program": "our DFT code", "values": {"volume": 14.79, "a": 3.294, "c": 18.886}, "minus_measured": {"volume": 0.16, "a": 0.017, "c": 0.008}, "volume_above_measured_percent": 1.1, "vCPU_hours": 0.63, "longest_run": "Our DFT code, PBE0 single point (4 atoms, 196 k-points, spin-polarised): 60 s on 16 vCPUs (AMD EPYC)"}, {"method": "r²SCAN0", "program": "our DFT code", "values": {"volume": 14.5, "a": 3.266, "c": 18.838}, "minus_measured": {"volume": -0.13, "a": -0.011, "c": -0.04}, "volume_above_measured_percent": -0.9, "vCPU_hours": 0.54, "longest_run": "Our DFT code, r²SCAN0 single point (4 atoms, 196 k-points, spin-polarised): 35 s on 16 vCPUs (AMD EPYC)"}, {"method": "r²SCANh", "program": "our DFT code", "values": {"volume": 14.64, "a": 3.276, "c": 18.904}, "minus_measured": {"volume": 0.01, "a": -0.001, "c": 0.026}, "volume_above_measured_percent": 0.1, "vCPU_hours": 0.47, "longest_run": "Our DFT code, r²SCANh single point (4 atoms, 196 k-points, spin-polarised): 28 s on 16 vCPUs (Intel Xeon)"}]}, "without_a_value": [{"methods": ["r²SCAN-L in VASP"], "why": "Our set-up doesn't run it."}, {"methods": ["OFR2 in VASP"], "why": "Our set-up doesn't run it."}]}